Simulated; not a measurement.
{"formula": "ThSi2", "space_group": "P6/mmm", "property": "cell", "units": {"volume": "Å³ per atom", "a": "Å", "c": "Å"}, "notes": ["The measured volume is a single paper's, mostly at room temperature, and other papers' can differ from it by 1 or 2%.", "A calculated cell leaves out zero-point and thermal expansion, unless its method names them.", "The starting structure is a measured one from the Crystallography Open Database, with 3 atoms in the primitive cell.", "Real samples usually lack some of their Si. This is the ideal structure, with none missing.", "A method without structure_from relaxed the crystal itself. Its time sums all of its runs on this crystal, with any search of magnetic orders. A method with structure_from starts from that ground state, whose runs its time leaves out, and so does one with relaxed_again_from, which then relaxes the crystal by its own method. Runs on elements and free atoms, which many crystals share, are mostly left out too. Machines differ, so like runs' times can differ severalfold. K-points are counted before symmetry."], "measured": [{"quantity": "volume", "value": 20.38, "conditions": "at an unlisted temperature", "source": "Brown, Acta Crystallographica 14, 860, 1961; COD 2310354"}, {"quantity": "a", "value": 4.136, "conditions": "at an unlisted temperature", "source": "Brown, Acta Crystallographica 14, 860, 1961; COD 2310354"}, {"quantity": "c", "value": 4.126, "conditions": "at an unlisted temperature", "source": "Brown, Acta Crystallographica 14, 860, 1961; COD 2310354"}], "calculated": {"learned potentials": [{"method": "MACE-MPA-0 (a learned potential that was trained on PBE), at its own relaxed structure and not DFT's", "program": "UPET 0.3.1; MACE 0.3.16; ASE 3.30", "calculation": "a look by learned potentials", "values": {"volume": 20.41}, "minus_measured": {"volume": 0.03}, "vCPU_hours": 0.15, "longest_run": "The learned potentials MACE-MPA-0, PET-MAD, PET-OMat and PET-OMATPES, relaxation in each (2 atoms): 22 s on 4 vCPUs (AMD EPYC)", "time_is_shared_with": ["PET-MAD", "PET-OMATPES", "PET-OMat"]}, {"method": "PET-MAD (a learned potential that was trained on r²SCAN), at its own relaxed structure and not DFT's", "program": "UPET 0.3.1; MACE 0.3.16; ASE 3.30", "calculation": "a look by learned potentials", "values": {"volume": 20.32}, "minus_measured": {"volume": -0.06}, "vCPU_hours": 0.15, "longest_run": "The learned potentials MACE-MPA-0, PET-MAD, PET-OMat and PET-OMATPES, relaxation in each (2 atoms): 22 s on 4 vCPUs (AMD EPYC)", "time_is_shared_with": ["PET-OMATPES", "PET-OMat", "MACE-MPA-0"]}, {"method": "PET-OMat (a learned potential that was trained on PBE), at its own relaxed structure and not DFT's", "program": "UPET 0.3.1; MACE 0.3.16; ASE 3.30", "calculation": "a look by learned potentials", "values": {"volume": 20.49}, "minus_measured": {"volume": 0.11}, "vCPU_hours": 0.15, "longest_run": "The learned potentials MACE-MPA-0, PET-MAD, PET-OMat and PET-OMATPES, relaxation in each (2 atoms): 22 s on 4 vCPUs (AMD EPYC)", "time_is_shared_with": ["PET-MAD", "PET-OMATPES", "MACE-MPA-0"]}, {"method": "PET-OMATPES (a learned potential that was trained on r²SCAN), at its own relaxed structure and not DFT's", "program": "UPET 0.3.1; MACE 0.3.16; ASE 3.30", "calculation": "a look by learned potentials", "values": {"volume": 20.39}, "minus_measured": {"volume": 0.01}, "vCPU_hours": 0.15, "longest_run": "The learned potentials MACE-MPA-0, PET-MAD, PET-OMat and PET-OMATPES, relaxation in each (2 atoms): 22 s on 4 vCPUs (AMD EPYC)", "time_is_shared_with": ["PET-MAD", "PET-OMat", "MACE-MPA-0"]}], "the local density approximation": [{"method": "LDA", "program": "our DFT code", "values": {"volume": 19.59, "a": 4.065, "c": 4.108}, "minus_measured": {"volume": -0.79, "a": -0.071, "c": -0.018}, "volume_above_measured_percent": -3.8, "vCPU_hours": 0.074, "longest_run": "Our DFT code, LDA relaxation (3 atoms, 16×16×16 k-mesh, 5 steps): 10 s on 4 vCPUs (Intel Xeon)"}], "GGAs": [{"method": "AM05", "program": "VASP 6.6.1", "values": {"volume": 19.81, "a": 4.086, "c": 4.11}, "minus_measured": {"volume": -0.57, "a": -0.05, "c": -0.016}, "volume_above_measured_percent": -2.8}, {"method": "BLYP", "program": "our DFT code", "values": {"volume": 21.7, "a": 4.211, "c": 4.238}, "minus_measured": {"volume": 1.32, "a": 0.075, "c": 0.112}, "volume_above_measured_percent": 6.5, "vCPU_hours": 0.083, "longest_run": "Our DFT code, BLYP relaxation (3 atoms, 16×16×16 k-mesh, 5 steps): 15 s on 4 vCPUs (Intel Xeon)"}, {"method": "PBE", "program": "VASP 6.6.1", "values": {"volume": 20.5, "a": 4.132, "c": 4.159}, "minus_measured": {"volume": 0.12, "a": -0.004, "c": 0.033}, "volume_above_measured_percent": 0.6}, {"method": "PBE", "program": "our DFT code", "values": {"volume": 20.48, "a": 4.129, "c": 4.161}, "minus_measured": {"volume": 0.1, "a": -0.007, "c": 0.035}, "volume_above_measured_percent": 0.5, "vCPU_hours": 0.08, "longest_run": "Our DFT code, PBE relaxation (3 atoms, 16×16×16 k-mesh, 5 steps): 11 s on 4 vCPUs (Intel Xeon)"}, {"method": "PBEsol", "program": "our DFT code", "values": {"volume": 19.91, "a": 4.092, "c": 4.119}, "minus_measured": {"volume": -0.47, "a": -0.044, "c": -0.007}, "volume_above_measured_percent": -2.3, "vCPU_hours": 0.081, "longest_run": "Our DFT code, PBEsol relaxation (3 atoms, 16×16×16 k-mesh, 5 steps): 11 s on 4 vCPUs (Intel Xeon)"}, {"method": "PBEsol", "program": "VASP 6.6.1", "values": {"volume": 19.94, "a": 4.095, "c": 4.119}, "minus_measured": {"volume": -0.44, "a": -0.041, "c": -0.007}, "volume_above_measured_percent": -2.2}, {"method": "revPBE", "program": "our DFT code", "values": {"volume": 20.71, "a": 4.146, "c": 4.174}, "minus_measured": {"volume": 0.33, "a": 0.01, "c": 0.048}, "volume_above_measured_percent": 1.7, "vCPU_hours": 0.091, "longest_run": "Our DFT code, revPBE relaxation (3 atoms, 16×16×16 k-mesh, 6 steps): 13 s on 4 vCPUs (Intel Xeon)"}, {"method": "RPBE", "program": "our DFT code", "values": {"volume": 20.8, "a": 4.152, "c": 4.18}, "minus_measured": {"volume": 0.42, "a": 0.016, "c": 0.054}, "volume_above_measured_percent": 2.1, "vCPU_hours": 0.08, "longest_run": "Our DFT code, RPBE relaxation (3 atoms, 16×16×16 k-mesh, 6 steps): 12 s on 4 vCPUs (Intel Xeon)"}], "GGAs with dispersion forces": [{"method": "BEEF-vdW", "program": "VASP 6.6.1", "values": {"volume": 20.38, "a": 4.116, "c": 4.166}, "minus_measured": {"volume": 0.0, "a": -0.02, "c": 0.04}, "volume_above_measured_percent": 0.0}, {"method": "optB86b-vdW", "program": "VASP 6.6.1", "values": {"volume": 20.35, "a": 4.125, "c": 4.143}, "minus_measured": {"volume": -0.03, "a": -0.011, "c": 0.017}, "volume_above_measured_percent": -0.1}, {"method": "optB88-vdW", "program": "VASP 6.6.1", "values": {"volume": 20.74, "a": 4.151, "c": 4.17}, "minus_measured": {"volume": 0.36, "a": 0.015, "c": 0.044}, "volume_above_measured_percent": 1.8}, {"method": "rev-vdW-DF2", "program": "VASP 6.6.1", "values": {"volume": 20.37, "a": 4.126, "c": 4.144}, "minus_measured": {"volume": -0.01, "a": -0.01, "c": 0.018}, "volume_above_measured_percent": 0.0}, {"method": "rVV10", "program": "VASP 6.6.1", "values": {"volume": 20.95, "a": 4.165, "c": 4.184}, "minus_measured": {"volume": 0.57, "a": 0.029, "c": 0.058}, "volume_above_measured_percent": 2.8}, {"method": "vdW-DF-cx", "program": "VASP 6.6.1", "values": {"volume": 20.13, "a": 4.109, "c": 4.129}, "minus_measured": {"volume": -0.25, "a": -0.027, "c": 0.003}, "volume_above_measured_percent": -1.2}, {"method": "vdW-DF2", "program": "VASP 6.6.1", "values": {"volume": 22.11, "a": 4.246, "c": 4.247}, "minus_measured": {"volume": 1.73, "a": 0.11, "c": 0.121}, "volume_above_measured_percent": 8.5}, {"method": "vdW-DF3-opt2", "program": "VASP 6.6.1", "values": {"volume": 20.3, "a": 4.122, "c": 4.14}, "minus_measured": {"volume": -0.08, "a": -0.014, "c": 0.014}, "volume_above_measured_percent": -0.4}], "meta-GGAs": [{"method": "LAK", "program": "VASP 6.6.1", "values": {"volume": 20.67, "a": 4.111, "c": 4.236}, "minus_measured": {"volume": 0.29, "a": -0.025, "c": 0.11}, "volume_above_measured_percent": 1.4}, {"method": "MS2", "program": "VASP 6.6.1", "values": {"volume": 19.82, "a": 4.063, "c": 4.159}, "minus_measured": {"volume": -0.56, "a": -0.073, "c": 0.033}, "volume_above_measured_percent": -2.7}, {"method": "OFR2", "program": "VASP 6.6.1", "values": {"volume": 20.12, "a": 4.108, "c": 4.129}, "minus_measured": {"volume": -0.26, "a": -0.028, "c": 0.003}, "volume_above_measured_percent": -1.3}, {"method": "revTPSS", "program": "VASP 6.6.1", "values": {"volume": 19.97, "a": 4.094, "c": 4.128}, "minus_measured": {"volume": -0.41, "a": -0.042, "c": 0.002}, "volume_above_measured_percent": -2.0}, {"method": "r²SCAN", "program": "our DFT code", "values": {"volume": 20.42, "a": 4.113, "c": 4.182}, "minus_measured": {"volume": 0.04, "a": -0.023, "c": 0.056}, "volume_above_measured_percent": 0.2, "vCPU_hours": 0.14, "longest_run": "Our DFT code, r²SCAN single point (6 atoms, 450 k-points, spin-polarised, light settings): 11 s on 4 vCPUs (AMD EPYC)"}, {"method": "r²SCAN", "program": "VASP 6.6.1", "values": {"volume": 20.41, "a": 4.113, "c": 4.179}, "minus_measured": {"volume": 0.03, "a": -0.023, "c": 0.053}, "volume_above_measured_percent": 0.2}, {"method": "r²SCAN+D4", "program": "our DFT code", "values": {"volume": 20.21, "a": 4.098, "c": 4.169}, "minus_measured": {"volume": -0.17, "a": -0.038, "c": 0.043}, "volume_above_measured_percent": -0.8, "vCPU_hours": 0.15, "longest_run": "Our DFT code, r²SCAN+D4 single point (6 atoms, 450 k-points, spin-polarised, light settings): 15 s on 4 vCPUs (Intel Xeon)"}, {"method": "r²SCAN+rVV10", "program": "our DFT code", "values": {"volume": 20.27, "a": 4.103, "c": 4.17}, "minus_measured": {"volume": -0.11, "a": -0.033, "c": 0.044}, "volume_above_measured_percent": -0.5, "vCPU_hours": 0.18, "longest_run": "Our DFT code, r²SCAN+rVV10 single point (6 atoms, 450 k-points, spin-polarised, light settings): 16 s on 4 vCPUs (Intel Xeon)"}, {"method": "r²SCAN-L", "program": "VASP 6.6.1", "values": {"volume": 20.43, "a": 4.119, "c": 4.172}, "minus_measured": {"volume": 0.05, "a": -0.017, "c": 0.046}, "volume_above_measured_percent": 0.3}, {"method": "SCAN", "program": "VASP 6.6.1", "values": {"volume": 20.14, "a": 4.088, "c": 4.176}, "minus_measured": {"volume": -0.24, "a": -0.048, "c": 0.05}, "volume_above_measured_percent": -1.1}], "hybrid functionals": [{"method": "B3LYP", "program": "our DFT code", "values": {"volume": 21.13, "a": 4.164, "c": 4.221}, "minus_measured": {"volume": 0.75, "a": 0.028, "c": 0.095}, "volume_above_measured_percent": 3.7, "vCPU_hours": 0.73, "longest_run": "Our DFT code, B3LYP relaxation (3 atoms, 8×8×8 k-mesh, 5 steps): 2.2 min on 16 vCPUs (AMD EPYC)"}, {"method": "HSE06", "program": "our DFT code", "values": {"volume": 20.22, "a": 4.105, "c": 4.158}, "minus_measured": {"volume": -0.16, "a": -0.031, "c": 0.032}, "volume_above_measured_percent": -0.7, "vCPU_hours": 0.42, "longest_run": "Our DFT code, HSE06 relaxation (3 atoms, 8×8×8 k-mesh, 4 steps): 60 s on 16 vCPUs (AMD EPYC)"}, {"method": "HSE06", "program": "VASP 6.6.1", "values": {"volume": 20.2, "a": 4.102, "c": 4.157}, "minus_measured": {"volume": -0.18, "a": -0.034, "c": 0.031}, "volume_above_measured_percent": -0.9}, {"method": "HSE06+D3", "program": "our DFT code", "values": {"volume": 19.37, "a": 4.045, "c": 4.101}, "minus_measured": {"volume": -1.01, "a": -0.091, "c": -0.025}, "volume_above_measured_percent": -4.9, "vCPU_hours": 0.79, "longest_run": "Our DFT code, HSE06+D3 relaxation (3 atoms, 8×8×8 k-mesh, 5 steps): 2.3 min on 16 vCPUs (AMD EPYC)"}, {"method": "HSEsol", "program": "our DFT code", "values": {"volume": 19.89, "a": 4.082, "c": 4.133}, "minus_measured": {"volume": -0.49, "a": -0.054, "c": 0.007}, "volume_above_measured_percent": -2.4, "vCPU_hours": 0.69, "longest_run": "Our DFT code, HSEsol relaxation (3 atoms, 8×8×8 k-mesh, 6 steps): 2.1 min on 16 vCPUs (AMD EPYC)"}, {"method": "PBE0", "program": "our DFT code", "values": {"volume": 20.21, "a": 4.104, "c": 4.156}, "minus_measured": {"volume": -0.17, "a": -0.032, "c": 0.03}, "volume_above_measured_percent": -0.8, "vCPU_hours": 0.47, "longest_run": "Our DFT code, PBE0 relaxation (3 atoms, 8×8×8 k-mesh, 5 steps): 76 s on 16 vCPUs (AMD EPYC)"}, {"method": "r²SCAN0", "program": "our DFT code", "values": {"volume": 20.25, "a": 4.104, "c": 4.165}, "minus_measured": {"volume": -0.13, "a": -0.032, "c": 0.039}, "volume_above_measured_percent": -0.6, "vCPU_hours": 0.61, "longest_run": "Our DFT code, r²SCAN0 relaxation (3 atoms, 8×8×8 k-mesh, 5 steps): 1.8 min on 16 vCPUs (Intel Xeon)"}, {"method": "r²SCANh", "program": "our DFT code", "values": {"volume": 20.33, "a": 4.107, "c": 4.175}, "minus_measured": {"volume": -0.05, "a": -0.029, "c": 0.049}, "volume_above_measured_percent": -0.2, "vCPU_hours": 0.48, "longest_run": "Our DFT code, r²SCANh relaxation (3 atoms, 8×8×8 k-mesh, 4 steps): 77 s on 16 vCPUs (Intel Xeon)"}]}, "without_a_value": [{"methods": ["revPBE+D3 in our DFT code"]}, {"methods": ["r²SCAN+D3 in our DFT code"]}, {"methods": ["r²SCAN in ABINIT"], "why": "Our set-up doesn't run it."}, {"methods": ["PBE+D3 in our DFT code"]}]}